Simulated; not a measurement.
{"formula": "NaInTe2", "space_group": "I4/mcm", "property": "cell", "units": {"volume": "Å³ per atom", "a": "Å", "c": "Å"}, "notes": ["The measured volume is a single paper's, mostly at room temperature, and other papers' can differ from it by 1 or 2%.", "A calculated cell leaves out zero-point and thermal expansion, unless its method names them.", "The starting structure is a measured one from the Crystallography Open Database, with 8 atoms in the primitive cell.", "A method without structure_from relaxed the crystal itself. Its time sums all of its runs on this crystal, with any search of magnetic orders. A method with structure_from starts from that ground state, whose runs its time leaves out, and so does one with relaxed_again_from, which then relaxes the crystal by its own method. Runs on elements and free atoms, which many crystals share, are mostly left out too. Machines differ, so like runs' times can differ severalfold. K-points are counted before symmetry."], "measured": [{"quantity": "volume", "value": 31.53, "conditions": "at an unlisted temperature", "source": "Zeitschrift für Naturforschung B 27, 1308, 1972; COD 7222839"}, {"quantity": "a", "value": 8.33, "conditions": "at an unlisted temperature", "source": "Zeitschrift für Naturforschung B 27, 1308, 1972; COD 7222839"}, {"quantity": "c", "value": 7.27, "conditions": "at an unlisted temperature", "source": "Zeitschrift für Naturforschung B 27, 1308, 1972; COD 7222839"}], "calculated": {"the local density approximation": [{"method": "LDA", "program": "our DFT code", "values": {"volume": 28.9, "a": 8.108, "c": 7.034}, "minus_measured": {"volume": -2.63, "a": -0.222, "c": -0.236}, "volume_above_measured_percent": -8.3, "vCPU_hours": 0.034, "longest_run": "Our DFT code, LDA single point (8 atoms, 45 k-points, spin-polarised): 7 s on 4 vCPUs (AMD EPYC)"}], "GGAs": [{"method": "AM05", "program": "VASP 6.6.1", "values": {"volume": 30.9, "a": 8.309, "c": 7.16}, "minus_measured": {"volume": -0.63, "a": -0.021, "c": -0.11}, "volume_above_measured_percent": -2.0}, {"method": "BLYP", "program": "our DFT code", "values": {"volume": 35.76, "a": 8.737, "c": 7.496}, "minus_measured": {"volume": 4.23, "a": 0.407, "c": 0.226}, "volume_above_measured_percent": 13.4, "vCPU_hours": 0.041, "longest_run": "Our DFT code, BLYP relaxation (8 atoms, 72 k-points, 6 steps): 9 s on 4 vCPUs (AMD EPYC)"}, {"method": "PBE", "program": "VASP 6.6.1", "values": {"volume": 32.22, "a": 8.419, "c": 7.274}, "minus_measured": {"volume": 0.69, "a": 0.089, "c": 0.004}, "volume_above_measured_percent": 2.2}, {"method": "PBE", "program": "our DFT code", "values": {"volume": 32.21, "a": 8.418, "c": 7.273}, "minus_measured": {"volume": 0.68, "a": 0.088, "c": 0.003}, "volume_above_measured_percent": 2.2, "vCPU_hours": 0.04, "longest_run": "Our DFT code, PBE relaxation (8 atoms, 72 k-points, 5 steps): 9 s on 4 vCPUs (AMD EPYC)"}, {"method": "PBEsol", "program": "our DFT code", "values": {"volume": 30.08, "a": 8.217, "c": 7.129}, "minus_measured": {"volume": -1.45, "a": -0.113, "c": -0.141}, "volume_above_measured_percent": -4.6, "vCPU_hours": 0.042, "longest_run": "Our DFT code, PBEsol relaxation (8 atoms, 72 k-points, 7 steps): 8 s on 4 vCPUs (AMD EPYC)"}, {"method": "PBEsol", "program": "VASP 6.6.1", "values": {"volume": 30.16, "a": 8.219, "c": 7.145}, "minus_measured": {"volume": -1.37, "a": -0.111, "c": -0.125}, "volume_above_measured_percent": -4.3}, {"method": "revPBE", "program": "our DFT code", "values": {"volume": 33.88, "a": 8.576, "c": 7.369}, "minus_measured": {"volume": 2.35, "a": 0.246, "c": 0.099}, "volume_above_measured_percent": 7.4, "vCPU_hours": 0.043, "longest_run": "Our DFT code, revPBE relaxation (8 atoms, 144 k-points, 4 steps): 10 s on 4 vCPUs (AMD EPYC)"}, {"method": "RPBE", "program": "our DFT code", "values": {"volume": 34.31, "a": 8.615, "c": 7.396}, "minus_measured": {"volume": 2.78, "a": 0.285, "c": 0.126}, "volume_above_measured_percent": 8.8, "vCPU_hours": 0.044, "longest_run": "Our DFT code, RPBE relaxation (8 atoms, 144 k-points, 4 steps): 10 s on 4 vCPUs (AMD EPYC)"}], "GGAs with dispersion forces": [{"method": "BEEF-vdW", "program": "VASP 6.6.1", "values": {"volume": 32.79, "a": 8.46, "c": 7.331}, "minus_measured": {"volume": 1.26, "a": 0.13, "c": 0.061}, "volume_above_measured_percent": 4.0}, {"method": "optB86b-vdW", "program": "VASP 6.6.1", "values": {"volume": 30.76, "a": 8.269, "c": 7.198}, "minus_measured": {"volume": -0.77, "a": -0.061, "c": -0.072}, "volume_above_measured_percent": -2.4}, {"method": "optB88-vdW", "program": "VASP 6.6.1", "values": {"volume": 31.51, "a": 8.334, "c": 7.257}, "minus_measured": {"volume": -0.02, "a": 0.004, "c": -0.013}, "volume_above_measured_percent": -0.1}, {"method": "PBE+D3", "program": "our DFT code", "values": {"volume": 29.75, "a": 8.163, "c": 7.144}, "minus_measured": {"volume": -1.78, "a": -0.167, "c": -0.126}, "volume_above_measured_percent": -5.6, "vCPU_hours": 0.043, "longest_run": "Our DFT code, PBE+D3 relaxation (8 atoms, 72 k-points, 6 steps): 9 s on 4 vCPUs (AMD EPYC)"}, {"method": "rev-vdW-DF2", "program": "VASP 6.6.1", "values": {"volume": 30.95, "a": 8.289, "c": 7.208}, "minus_measured": {"volume": -0.58, "a": -0.041, "c": -0.062}, "volume_above_measured_percent": -1.8}, {"method": "revPBE+D3", "program": "our DFT code", "values": {"volume": 29.09, "a": 8.09, "c": 7.111}, "minus_measured": {"volume": -2.44, "a": -0.24, "c": -0.159}, "volume_above_measured_percent": -7.7, "vCPU_hours": 0.038, "longest_run": "Our DFT code, revPBE+D3 single point (8 atoms, 32 k-points, spin-polarised): 8 s on 4 vCPUs (AMD EPYC)"}, {"method": "rVV10", "program": "VASP 6.6.1", "values": {"volume": 32.14, "a": 8.388, "c": 7.311}, "minus_measured": {"volume": 0.61, "a": 0.058, "c": 0.041}, "volume_above_measured_percent": 2.0}, {"method": "vdW-DF-cx", "program": "VASP 6.6.1", "values": {"volume": 30.37, "a": 8.237, "c": 7.162}, "minus_measured": {"volume": -1.16, "a": -0.093, "c": -0.108}, "volume_above_measured_percent": -3.7}, {"method": "vdW-DF2", "program": "VASP 6.6.1", "values": {"volume": 35.28, "a": 8.659, "c": 7.529}, "minus_measured": {"volume": 3.75, "a": 0.329, "c": 0.259}, "volume_above_measured_percent": 11.9}, {"method": "vdW-DF3-opt2", "program": "VASP 6.6.1", "values": {"volume": 30.65, "a": 8.26, "c": 7.187}, "minus_measured": {"volume": -0.88, "a": -0.07, "c": -0.083}, "volume_above_measured_percent": -2.8}], "meta-GGAs": [{"method": "LAK", "program": "VASP 6.6.1", "values": {"volume": 34.05, "a": 8.581, "c": 7.398}, "minus_measured": {"volume": 2.52, "a": 0.251, "c": 0.128}, "volume_above_measured_percent": 8.0}, {"method": "MS2", "program": "VASP 6.6.1", "values": {"volume": 30.42, "a": 8.261, "c": 7.133}, "minus_measured": {"volume": -1.11, "a": -0.069, "c": -0.137}, "volume_above_measured_percent": -3.5}, {"method": "revTPSS", "program": "VASP 6.6.1", "values": {"volume": 30.68, "a": 8.276, "c": 7.166}, "minus_measured": {"volume": -0.85, "a": -0.054, "c": -0.104}, "volume_above_measured_percent": -2.7}, {"method": "r²SCAN", "program": "our DFT code", "values": {"volume": 31.83, "a": 8.381, "c": 7.25}, "minus_measured": {"volume": 0.3, "a": 0.051, "c": -0.02}, "volume_above_measured_percent": 0.9, "vCPU_hours": 0.064, "longest_run": "Our DFT code, r²SCAN relaxation (8 atoms, 32 k-points, 6 steps): 9 s on 4 vCPUs (AMD EPYC)"}, {"method": "r²SCAN", "program": "VASP 6.6.1", "values": {"volume": 31.76, "a": 8.374, "c": 7.247}, "minus_measured": {"volume": 0.23, "a": 0.044, "c": -0.023}, "volume_above_measured_percent": 0.7}, {"method": "r²SCAN", "program": "ABINIT 10.8.3", "values": {"volume": 31.85, "a": 8.386, "c": 7.247}, "minus_measured": {"volume": 0.32, "a": 0.056, "c": -0.023}, "volume_above_measured_percent": 1.0}, {"method": "r²SCAN+D3", "program": "our DFT code", "values": {"volume": 30.7, "a": 8.265, "c": 7.192}, "minus_measured": {"volume": -0.83, "a": -0.065, "c": -0.078}, "volume_above_measured_percent": -2.6, "vCPU_hours": 0.047, "longest_run": "Our DFT code, r²SCAN+D3 relaxation (8 atoms, 192 k-points, 4 steps): 10 s on 4 vCPUs (AMD EPYC)"}, {"method": "r²SCAN+D4", "program": "our DFT code", "values": {"volume": 31.18, "a": 8.314, "c": 7.218}, "minus_measured": {"volume": -0.35, "a": -0.016, "c": -0.052}, "volume_above_measured_percent": -1.1, "vCPU_hours": 0.043, "longest_run": "Our DFT code, r²SCAN+D4 relaxation (8 atoms, 192 k-points, 4 steps): 10 s on 4 vCPUs (AMD EPYC)"}, {"method": "r²SCAN+rVV10", "program": "our DFT code", "values": {"volume": 30.84, "a": 8.279, "c": 7.198}, "minus_measured": {"volume": -0.69, "a": -0.051, "c": -0.072}, "volume_above_measured_percent": -2.2, "vCPU_hours": 0.069, "longest_run": "Our DFT code, r²SCAN+rVV10 relaxation (8 atoms, 192 k-points, 4 steps): 15 s on 4 vCPUs (AMD EPYC 9R45)"}, {"method": "SCAN", "program": "VASP 6.6.1", "values": {"volume": 31.32, "a": 8.339, "c": 7.207}, "minus_measured": {"volume": -0.21, "a": 0.009, "c": -0.063}, "volume_above_measured_percent": -0.7}], "hybrid functionals": [{"method": "B3LYP", "program": "our DFT code", "values": {"volume": 34.53, "a": 8.633, "c": 7.412}, "minus_measured": {"volume": 3.0, "a": 0.303, "c": 0.142}, "volume_above_measured_percent": 9.5, "vCPU_hours": 0.75, "longest_run": "Our DFT code, B3LYP single point with band energies (8 atoms, 4×4×4 k-mesh, bands at 4 k-points): 72 s on 16 vCPUs (Intel Xeon)"}, {"method": "HSE06", "program": "our DFT code", "values": {"volume": 31.6, "a": 8.358, "c": 7.237}, "minus_measured": {"volume": 0.07, "a": 0.028, "c": -0.033}, "volume_above_measured_percent": 0.2, "vCPU_hours": 0.47, "longest_run": "Our DFT code, HSE06 single point with band energies (8 atoms, 3×3×3 k-mesh, bands at 2 k-points): 45 s on 16 vCPUs (Intel Xeon)"}, {"method": "HSE06", "program": "VASP 6.6.1", "values": {"volume": 31.46, "a": 8.352, "c": 7.217}, "minus_measured": {"volume": -0.07, "a": 0.022, "c": -0.053}, "volume_above_measured_percent": -0.2}, {"method": "HSE06+D3", "program": "our DFT code", "values": {"volume": 28.51, "a": 8.039, "c": 7.059}, "minus_measured": {"volume": -3.02, "a": -0.291, "c": -0.211}, "volume_above_measured_percent": -9.6, "vCPU_hours": 0.44, "longest_run": "Our DFT code, HSE06+D3 relaxation (8 atoms, 32 k-points, 6 steps): 49 s on 16 vCPUs (Intel Xeon)"}, {"method": "HSEsol", "program": "our DFT code", "values": {"volume": 30.27, "a": 8.232, "c": 7.147}, "minus_measured": {"volume": -1.26, "a": -0.098, "c": -0.123}, "volume_above_measured_percent": -4.0, "vCPU_hours": 1.1, "longest_run": "Our DFT code, HSEsol relaxation (8 atoms, 3×3×3 k-mesh, 6 steps): 2.6 min on 16 vCPUs (AMD EPYC)"}, {"method": "PBE0", "program": "our DFT code", "values": {"volume": 31.56, "a": 8.355, "c": 7.235}, "minus_measured": {"volume": 0.03, "a": 0.025, "c": -0.035}, "volume_above_measured_percent": 0.1, "vCPU_hours": 0.37, "longest_run": "Our DFT code, PBE0 single point with band energies (8 atoms, 4×4×4 k-mesh, bands at 6 k-points): 42 s on 16 vCPUs (Intel Xeon)"}, {"method": "r²SCAN0", "program": "our DFT code", "values": {"volume": 31.51, "a": 8.351, "c": 7.229}, "minus_measured": {"volume": -0.02, "a": 0.021, "c": -0.041}, "volume_above_measured_percent": -0.1, "vCPU_hours": 0.34, "longest_run": "Our DFT code, r²SCAN0 single point with band energies (8 atoms, 4×4×4 k-mesh, bands at 6 k-points): 42 s on 16 vCPUs (AMD EPYC)"}, {"method": "r²SCANh", "program": "our DFT code", "values": {"volume": 31.74, "a": 8.372, "c": 7.247}, "minus_measured": {"volume": 0.21, "a": 0.042, "c": -0.023}, "volume_above_measured_percent": 0.7, "vCPU_hours": 0.27, "longest_run": "Our DFT code, r²SCANh relaxation (8 atoms, 3×3×3 k-mesh, 4 steps): 26 s on 16 vCPUs (Intel Xeon)"}]}, "without_a_value": [{"methods": ["r²SCAN-L in VASP"], "why": "Our set-up doesn't run it."}, {"methods": ["OFR2 in VASP"], "why": "Our set-up doesn't run it."}]}